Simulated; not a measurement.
{"formula": "Re", "space_group": "P6_3/mmc", "property": "cell", "units": {"volume": "Å³ per atom", "a": "Å", "c": "Å"}, "notes": ["The measured volume is a single paper's, mostly at room temperature, and other papers' can differ from it by 1 or 2%.", "A calculated cell leaves out zero-point and thermal expansion, unless its method names them.", "The starting structure is a measured one from the Crystallography Open Database, with 2 atoms in the primitive cell.", "A method without structure_from relaxed the crystal itself. Its time sums all of its runs on this crystal, with any search of magnetic orders. A method with structure_from starts from that ground state, whose runs its time leaves out, and so does one with relaxed_again_from, which then relaxes the crystal by its own method. Runs on elements and free atoms, which many crystals share, are mostly left out too. Machines differ, so like runs' times can differ severalfold. K-points are counted before symmetry."], "measured": [{"quantity": "volume", "value": 14.71, "conditions": "at an unlisted temperature", "source": "Wyckoff, Crystal Structures, volume 1, 1963; COD 9008512"}, {"quantity": "a", "value": 2.761, "conditions": "at an unlisted temperature", "source": "Wyckoff, Crystal Structures, volume 1, 1963; COD 9008512"}, {"quantity": "c", "value": 4.458, "conditions": "at an unlisted temperature", "source": "Wyckoff, Crystal Structures, volume 1, 1963; COD 9008512"}], "calculated": {"the local density approximation": [{"method": "LDA", "program": "our DFT code", "values": {"volume": 14.33, "a": 2.737, "c": 4.417}, "minus_measured": {"volume": -0.38, "a": -0.024, "c": -0.041}, "volume_above_measured_percent": -2.6, "vCPU_hours": 0.047, "longest_run": "Our DFT code, LDA relaxation (2 atoms, 8,640 k-points, 5 steps): 16 s on 4 vCPUs (AMD EPYC)"}], "GGAs": [{"method": "BLYP", "program": "our DFT code", "values": {"volume": 15.53, "a": 2.813, "c": 4.531}, "minus_measured": {"volume": 0.82, "a": 0.052, "c": 0.073}, "volume_above_measured_percent": 5.5, "vCPU_hours": 0.077, "longest_run": "Our DFT code, BLYP relaxation (2 atoms, 8,640 k-points, 4 steps): 15 s on 4 vCPUs (AMD EPYC)"}, {"method": "PBE", "program": "our DFT code", "values": {"volume": 14.95, "a": 2.775, "c": 4.484}, "minus_measured": {"volume": 0.24, "a": 0.014, "c": 0.026}, "volume_above_measured_percent": 1.6, "vCPU_hours": 0.036, "longest_run": "Our DFT code, PBE relaxation (2 atoms, 8,640 k-points, 4 steps): 13 s on 4 vCPUs (AMD EPYC)"}, {"method": "PBEsol", "program": "our DFT code", "values": {"volume": 14.55, "a": 2.75, "c": 4.443}, "minus_measured": {"volume": -0.16, "a": -0.011, "c": -0.015}, "volume_above_measured_percent": -1.1, "vCPU_hours": 0.041, "longest_run": "Our DFT code, PBEsol relaxation (2 atoms, 8,640 k-points, 4 steps): 13 s on 4 vCPUs (AMD EPYC)"}, {"method": "revPBE", "program": "our DFT code", "values": {"volume": 15.06, "a": 2.782, "c": 4.496}, "minus_measured": {"volume": 0.35, "a": 0.021, "c": 0.038}, "volume_above_measured_percent": 2.4, "vCPU_hours": 0.043, "longest_run": "Our DFT code, revPBE relaxation (2 atoms, 8,640 k-points, 5 steps): 19 s on 4 vCPUs (AMD EPYC)"}, {"method": "RPBE", "program": "our DFT code", "values": {"volume": 15.11, "a": 2.784, "c": 4.501}, "minus_measured": {"volume": 0.4, "a": 0.023, "c": 0.043}, "volume_above_measured_percent": 2.7, "vCPU_hours": 0.053, "longest_run": "Our DFT code, RPBE relaxation (2 atoms, 8,640 k-points, 5 steps): 19 s on 4 vCPUs (Intel Xeon)"}, {"method": "PBEsol, at 300 K with vibrations, on the crystal relaxed again in that", "program": "Our DFT code; the learned potential PET-OMAD; the learned potential PET-MAD; the learned potential PET-OMat", "relaxed_again_from": "r²SCAN", "calculation": "quasi-harmonic phonons", "notes": ["Learned potentials only chose its wavevectors and screened its stability."], "values": {"volume": 14.63}, "details": {"volume": "and 14.55 without them"}, "minus_measured": {"volume": -0.08}, "vCPU_hours": 0.39, "longest_run": "Our DFT code, PBEsol single point (8 atoms, 252 k-points): 27 s on 4 vCPUs (Intel Xeon)"}], "GGAs with dispersion forces": [{"method": "BEEF-vdW", "program": "VASP 6.6.1", "values": {"volume": 14.98, "a": 2.777, "c": 4.487}, "minus_measured": {"volume": 0.27, "a": 0.016, "c": 0.029}, "volume_above_measured_percent": 1.8}, {"method": "optB86b-vdW", "program": "VASP 6.6.1", "values": {"volume": 14.77, "a": 2.765, "c": 4.461}, "minus_measured": {"volume": 0.06, "a": 0.004, "c": 0.003}, "volume_above_measured_percent": 0.3}, {"method": "optB88-vdW", "program": "VASP 6.6.1", "values": {"volume": 14.99, "a": 2.78, "c": 4.48}, "minus_measured": {"volume": 0.28, "a": 0.019, "c": 0.022}, "volume_above_measured_percent": 1.9}, {"method": "PBE+D3", "program": "our DFT code", "values": {"volume": 14.66, "a": 2.757, "c": 4.455}, "minus_measured": {"volume": -0.05, "a": -0.004, "c": -0.003}, "volume_above_measured_percent": -0.4, "vCPU_hours": 0.042, "longest_run": "Our DFT code, PBE+D3 relaxation (2 atoms, 8,640 k-points, 4 steps): 13 s on 4 vCPUs (AMD EPYC)"}, {"method": "rev-vdW-DF2", "program": "VASP 6.6.1", "values": {"volume": 14.78, "a": 2.766, "c": 4.462}, "minus_measured": {"volume": 0.07, "a": 0.005, "c": 0.004}, "volume_above_measured_percent": 0.5}, {"method": "revPBE+D3", "program": "our DFT code", "values": {"volume": 14.54, "a": 2.749, "c": 4.443}, "minus_measured": {"volume": -0.17, "a": -0.012, "c": -0.015}, "volume_above_measured_percent": -1.2, "vCPU_hours": 0.042, "longest_run": "Our DFT code, revPBE+D3 relaxation (2 atoms, 8,640 k-points, 4 steps): 15 s on 4 vCPUs (AMD EPYC)"}, {"method": "rVV10", "program": "VASP 6.6.1", "values": {"volume": 15.36, "a": 2.799, "c": 4.526}, "minus_measured": {"volume": 0.65, "a": 0.038, "c": 0.068}, "volume_above_measured_percent": 4.4}, {"method": "vdW-DF-cx", "program": "VASP 6.6.1", "values": {"volume": 14.62, "a": 2.756, "c": 4.446}, "minus_measured": {"volume": -0.09, "a": -0.005, "c": -0.012}, "volume_above_measured_percent": -0.6}, {"method": "vdW-DF2", "program": "VASP 6.6.1", "values": {"volume": 15.94, "a": 2.837, "c": 4.574}, "minus_measured": {"volume": 1.23, "a": 0.076, "c": 0.116}, "volume_above_measured_percent": 8.3}, {"method": "vdW-DF3-opt2", "program": "VASP 6.6.1", "values": {"volume": 14.75, "a": 2.764, "c": 4.459}, "minus_measured": {"volume": 0.04, "a": 0.003, "c": 0.001}, "volume_above_measured_percent": 0.3}], "meta-GGAs": [{"method": "MS2", "program": "VASP 6.6.1", "values": {"volume": 14.46, "a": 2.745, "c": 4.432}, "minus_measured": {"volume": -0.25, "a": -0.016, "c": -0.026}, "volume_above_measured_percent": -1.7}, {"method": "revTPSS", "program": "VASP 6.6.1", "values": {"volume": 14.5, "a": 2.747, "c": 4.438}, "minus_measured": {"volume": -0.21, "a": -0.014, "c": -0.02}, "volume_above_measured_percent": -1.4}, {"method": "r²SCAN", "program": "our DFT code", "values": {"volume": 14.7, "a": 2.758, "c": 4.462}, "minus_measured": {"volume": -0.01, "a": -0.003, "c": 0.004}, "volume_above_measured_percent": -0.1, "vCPU_hours": 0.053, "longest_run": "Our DFT code, r²SCAN relaxation (2 atoms, 8,640 k-points, 4 steps): 16 s on 4 vCPUs (AMD EPYC)"}, {"method": "r²SCAN", "program": "VASP 6.6.1", "values": {"volume": 14.68, "a": 2.757, "c": 4.461}, "minus_measured": {"volume": -0.03, "a": -0.004, "c": 0.003}, "volume_above_measured_percent": -0.2}, {"method": "r²SCAN+D3", "program": "our DFT code", "values": {"volume": 14.57, "a": 2.75, "c": 4.449}, "minus_measured": {"volume": -0.14, "a": -0.011, "c": -0.009}, "volume_above_measured_percent": -1.0, "vCPU_hours": 0.058, "longest_run": "Our DFT code, r²SCAN+D3 relaxation (2 atoms, 8,640 k-points, 4 steps): 19 s on 4 vCPUs (AMD EPYC)"}, {"method": "r²SCAN+D4", "program": "our DFT code", "values": {"volume": 14.62, "a": 2.753, "c": 4.455}, "minus_measured": {"volume": -0.09, "a": -0.008, "c": -0.003}, "volume_above_measured_percent": -0.6, "vCPU_hours": 0.064, "longest_run": "Our DFT code, r²SCAN+D4 relaxation (2 atoms, 8,640 k-points, 4 steps): 21 s on 4 vCPUs (AMD EPYC)"}, {"method": "r²SCAN+rVV10", "program": "our DFT code", "values": {"volume": 14.6, "a": 2.752, "c": 4.452}, "minus_measured": {"volume": -0.11, "a": -0.009, "c": -0.006}, "volume_above_measured_percent": -0.8, "vCPU_hours": 0.074, "longest_run": "Our DFT code, r²SCAN+rVV10 relaxation (2 atoms, 8,640 k-points, 4 steps): 20 s on 4 vCPUs (AMD EPYC)"}, {"method": "r²SCAN, at 300 K with vibrations", "program": "Our DFT code; the learned potential PET-OMAD; the learned potential PET-MAD; the learned potential PET-OMat", "structure_from": "r²SCAN", "calculation": "quasi-harmonic phonons", "notes": ["Learned potentials only chose its wavevectors and screened its stability."], "values": {"volume": 14.78}, "details": {"volume": "and 14.70 without them"}, "minus_measured": {"volume": 0.07}, "vCPU_hours": 0.66, "longest_run": "Our DFT code, r²SCAN single point (8 atoms, 252 k-points): 61 s on 4 vCPUs (Intel Xeon)"}], "hybrid functionals": [{"method": "B3LYP", "program": "our DFT code", "values": {"volume": 15.05, "a": 2.783, "c": 4.488}, "minus_measured": {"volume": 0.34, "a": 0.022, "c": 0.03}, "volume_above_measured_percent": 2.3, "vCPU_hours": 1.7, "longest_run": "Our DFT code, B3LYP single point (2 atoms, 1,764 k-points, spin-polarised): 2.2 min on 16 vCPUs (AMD EPYC)"}, {"method": "HSE06", "program": "our DFT code", "values": {"volume": 14.53, "a": 2.748, "c": 4.444}, "minus_measured": {"volume": -0.18, "a": -0.013, "c": -0.014}, "volume_above_measured_percent": -1.2, "vCPU_hours": 1.3, "longest_run": "Our DFT code, HSE06 relaxation (2 atoms, 1,764 k-points, 5 steps): 1.9 min on 16 vCPUs (AMD EPYC)"}, {"method": "HSE06+D3", "program": "our DFT code", "values": {"volume": 14.15, "a": 2.724, "c": 4.404}, "minus_measured": {"volume": -0.56, "a": -0.037, "c": -0.054}, "volume_above_measured_percent": -3.8, "vCPU_hours": 1.6, "longest_run": "Our DFT code, HSE06+D3 relaxation (2 atoms, 1,764 k-points, 5 steps): 4.0 min on 16 vCPUs (AMD EPYC)"}, {"method": "HSEsol", "program": "our DFT code", "values": {"volume": 14.31, "a": 2.734, "c": 4.42}, "minus_measured": {"volume": -0.4, "a": -0.027, "c": -0.038}, "volume_above_measured_percent": -2.8, "vCPU_hours": 1.0, "longest_run": "Our DFT code, HSEsol relaxation (2 atoms, 1,764 k-points, 5 steps): 1.9 min on 16 vCPUs (AMD EPYC)"}, {"method": "PBE0", "program": "our DFT code", "values": {"volume": 14.56, "a": 2.75, "c": 4.445}, "minus_measured": {"volume": -0.15, "a": -0.011, "c": -0.013}, "volume_above_measured_percent": -1.1, "vCPU_hours": 2.0, "longest_run": "Our DFT code, PBE0 single point (2 atoms, 1,764 k-points): 2.7 min on 16 vCPUs (AMD EPYC)"}, {"method": "r²SCAN0", "program": "our DFT code", "values": {"volume": 14.41, "a": 2.739, "c": 4.436}, "minus_measured": {"volume": -0.3, "a": -0.022, "c": -0.022}, "volume_above_measured_percent": -2.1, "vCPU_hours": 1.7, "longest_run": "Our DFT code, r²SCAN0 single point (2 atoms, 1,764 k-points, spin-polarised): 2.2 min on 16 vCPUs (AMD EPYC)"}, {"method": "r²SCANh", "program": "our DFT code", "values": {"volume": 14.58, "a": 2.75, "c": 4.454}, "minus_measured": {"volume": -0.13, "a": -0.011, "c": -0.004}, "volume_above_measured_percent": -0.9, "vCPU_hours": 1.4, "longest_run": "Our DFT code, r²SCANh relaxation (2 atoms, 1,764 k-points, 5 steps): 2.6 min on 16 vCPUs (AMD EPYC)"}]}, "without_a_value": [{"methods": ["AM05 in VASP"], "why": "Our set-up doesn't run it."}, {"methods": ["LAK in VASP"], "why": "Our set-up doesn't run it."}, {"methods": ["SCAN in VASP"], "why": "Our set-up doesn't run it."}, {"methods": ["OFR2 in VASP"], "why": "Our set-up doesn't run it."}, {"methods": ["AFQMC on the volume, on r²SCAN in our DFT code"], "why": "Our set-up doesn't run it: AFQMC isn't set up for Re, for want of an atomic dataset with which its Hartree–Fock and RPA parts are known to be sound."}]}